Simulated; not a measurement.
{"formula": "HgCr2Se4", "space_group": "Fd-3m", "property": "magnetic order and moments", "units": {"net spin moment": "μB per formula unit"}, "notes": ["A real order can be non-collinear, or repeat over a longer distance than any of the few arrangements that are calculated.", "A measured moment includes the orbital part, which a calculation without spin–orbit coupling leaves out.", "A hybrid's magnetic order is among a few collinear orders from r²SCAN's search.", "A ground state's net spin moment is of the spins alone.", "A ground state's magnetic order is among collinear orders.", "The starting structure is a calculated one from the Materials Project, with 14 atoms in the primitive cell.", "The ground states with a U are in PBE+U (U = 2.8 eV on Cr).", "Each ground state has the lowest of a few collinear magnetic orders, which needn't be the real crystal's.", "A method without structure_from relaxed the crystal itself. Its time sums all of its runs on this crystal, with any search of magnetic orders. A method with structure_from starts from that ground state, whose runs its time leaves out, and so does one with relaxed_again_from, which then relaxes the crystal by its own method. Runs on elements and free atoms, which many crystals share, are mostly left out too. Machines differ, so like runs' times can differ severalfold. K-points are counted before symmetry."], "notes_on_several_methods": [{"methods": ["LDA", "AM05", "BLYP", "PBE", "PBEsol", "revPBE", "RPBE", "BEEF-vdW", "optB86b-vdW", "optB88-vdW", "PBE+D3", "rev-vdW-DF2", "revPBE+D3", "rVV10", "vdW-DF-cx", "vdW-DF2", "vdW-DF3-opt2", "MS2", "OFR2", "revTPSS", "r²SCAN", "r²SCAN+D3", "r²SCAN+D4", "r²SCAN+rVV10", "SCAN"], "note": "The ground state's runs didn't search the filling of the open d or f shell, so a state of lower energy, perhaps with a gap, may have been missed."}], "caution": "Some of these results are doubtful; see the notes after them.", "measured": [{"quantity": "magnetic order", "value": "ferromagnetic", "conditions": "at low temperature", "source": "quoted by Tymoshenko et al., arXiv:1705.04642, 2017"}, {"quantity": "net moment", "value": 6, "conditions": "give or take 0.1, at 2 K, by magnetometry, on a single crystal", "source": "Guan et al., arXiv:1503.03190, 2015"}], "calculated": {"the local density approximation": [{"method": "LDA", "program": "our DFT code", "values": {"magnetic order": "ferromagnetic", "net spin moment": 5.96}, "minus_measured": {"net spin moment": -0.04}, "vCPU_hours": 1.6, "longest_run": "Our DFT code, LDA single point (28 atoms, 64 k-points, spin-polarised, light settings): 5.1 min on 4 vCPUs (Intel Xeon)"}], "GGAs": [{"method": "AM05", "program": "VASP 6.6.1", "values": {"magnetic order": "ferromagnetic", "net spin moment": 5.99}, "minus_measured": {"net spin moment": -0.01}}, {"method": "BLYP", "program": "our DFT code", "values": {"magnetic order": "ferromagnetic", "net spin moment": 6.0}, "minus_measured": {"net spin moment": 0.0}, "vCPU_hours": 1.1, "longest_run": "Our DFT code, BLYP single point (14 atoms, 8×8×8 k-mesh, spin-polarised): 4.2 min on 4 vCPUs (Intel Xeon)"}, {"method": "PBE", "program": "our DFT code", "values": {"magnetic order": "ferromagnetic", "net spin moment": 6.0}, "minus_measured": {"net spin moment": 0.0}, "vCPU_hours": 1.8, "longest_run": "Our DFT code, PBE single point (14 atoms, 8×8×8 k-mesh, spin-polarised): 4.0 min on 4 vCPUs (Intel Xeon)"}, {"method": "PBEsol", "program": "our DFT code", "values": {"magnetic order": "ferromagnetic", "net spin moment": 5.99}, "minus_measured": {"net spin moment": -0.01}, "vCPU_hours": 1.3, "longest_run": "Our DFT code, PBEsol single point (14 atoms, 8×8×8 k-mesh, spin-polarised): 4.0 min on 4 vCPUs (Intel Xeon)"}, {"method": "revPBE", "program": "our DFT code", "values": {"magnetic order": "ferromagnetic", "net spin moment": 6.0}, "minus_measured": {"net spin moment": 0.0}, "vCPU_hours": 2.3, "longest_run": "Our DFT code, revPBE single point (14 atoms, 8×8×8 k-mesh, spin-polarised): 4.1 min on 4 vCPUs (Intel Xeon)"}, {"method": "RPBE", "program": "our DFT code", "values": {"magnetic order": "ferromagnetic", "net spin moment": 6.0}, "minus_measured": {"net spin moment": 0.0}, "vCPU_hours": 2.0, "longest_run": "Our DFT code, RPBE single point (14 atoms, 8×8×8 k-mesh, spin-polarised): 4.0 min on 4 vCPUs (Intel Xeon)"}], "GGAs with dispersion forces": [{"method": "BEEF-vdW", "program": "VASP 6.6.1", "values": {"magnetic order": "ferromagnetic", "net spin moment": 6.0}, "minus_measured": {"net spin moment": 0.0}}, {"method": "optB86b-vdW", "program": "VASP 6.6.1", "values": {"magnetic order": "ferromagnetic", "net spin moment": 6.0}, "minus_measured": {"net spin moment": 0.0}}, {"method": "optB88-vdW", "program": "VASP 6.6.1", "values": {"magnetic order": "ferromagnetic", "net spin moment": 6.0}, "minus_measured": {"net spin moment": 0.0}}, {"method": "PBE+D3", "program": "our DFT code", "caution": "Some of these results are doubtful; see the notes after them.", "values": {"magnetic order": "ferromagnetic", "net spin moment": 5.99}, "minus_measured": {"net spin moment": -0.01}, "vCPU_hours": 1.4, "longest_run": "Our DFT code, PBE+D3 single point (14 atoms, 8×8×8 k-mesh, spin-polarised): 3.6 min on 4 vCPUs (Intel Xeon)"}, {"method": "rev-vdW-DF2", "program": "VASP 6.6.1", "values": {"magnetic order": "ferromagnetic", "net spin moment": 6.0}, "minus_measured": {"net spin moment": 0.0}}, {"method": "revPBE+D3", "program": "our DFT code", "caution": "Some of these results are doubtful; see the notes after them.", "values": {"magnetic order": "ferromagnetic", "net spin moment": 6.0}, "minus_measured": {"net spin moment": 0.0}, "vCPU_hours": 1.4, "longest_run": "Our DFT code, revPBE+D3 single point (28 atoms, 64 k-points, spin-polarised, light settings): 5.5 min on 4 vCPUs (Intel Xeon)"}, {"method": "rVV10", "program": "VASP 6.6.1", "values": {"magnetic order": "ferromagnetic", "net spin moment": 6.0}, "minus_measured": {"net spin moment": 0.0}}, {"method": "vdW-DF-cx", "program": "VASP 6.6.1", "values": {"magnetic order": "ferromagnetic", "net spin moment": 6.0}, "minus_measured": {"net spin moment": 0.0}}, {"method": "vdW-DF2", "program": "VASP 6.6.1", "values": {"magnetic order": "ferromagnetic", "net spin moment": 5.99}, "minus_measured": {"net spin moment": -0.01}}, {"method": "vdW-DF3-opt2", "program": "VASP 6.6.1", "values": {"magnetic order": "ferromagnetic", "net spin moment": 6.0}, "minus_measured": {"net spin moment": 0.0}}], "meta-GGAs": [{"method": "LAK", "program": "VASP 6.6.1", "values": {"magnetic order": "ferromagnetic", "net spin moment": 6.0}, "minus_measured": {"net spin moment": 0.0}}, {"method": "MS2", "program": "VASP 6.6.1", "notes": ["In our tests on magnetic metals, MS2's runs in VASP on one structure settled in states up to 0.17 eV per atom apart."], "values": {"magnetic order": "ferromagnetic", "net spin moment": 6.0}, "minus_measured": {"net spin moment": 0.0}}, {"method": "OFR2", "program": "VASP 6.6.1", "values": {"magnetic order": "ferromagnetic", "net spin moment": 6.0}, "minus_measured": {"net spin moment": 0.0}}, {"method": "revTPSS", "program": "VASP 6.6.1", "values": {"magnetic order": "ferromagnetic", "net spin moment": 6.0}, "minus_measured": {"net spin moment": 0.0}}, {"method": "r²SCAN", "program": "our DFT code", "notes": ["In our tests r²SCAN made most magnetic metals' net moments too large, a few by over half. A weak moment can be several times too large, and even a large one may not be real."], "values": {"magnetic order": "ferromagnetic", "net spin moment": 6.0}, "minus_measured": {"net spin moment": 0.0}, "vCPU_hours": 1.7, "longest_run": "Our DFT code, r²SCAN relaxation (28 atoms, 256 k-points, spin-polarised, 4 steps): 1.8 min on 16 vCPUs (AMD EPYC)"}, {"method": "r²SCAN", "program": "VASP 6.6.1", "notes": ["In our tests r²SCAN made most magnetic metals' net moments too large, a few by over half. A weak moment can be several times too large, and even a large one may not be real."], "values": {"magnetic order": "ferromagnetic", "net spin moment": 6.0}, "minus_measured": {"net spin moment": 0.0}}, {"method": "r²SCAN+D3", "program": "our DFT code", "notes": ["In our tests, without D3, r²SCAN made most magnetic metals' net moments too large, a few by over half. A weak moment can be several times too large, and even a large one may not be real."], "caution": "Some of these results are doubtful; see the notes after them.", "values": {"magnetic order": "ferromagnetic", "net spin moment": 6.0}, "minus_measured": {"net spin moment": 0.0}, "vCPU_hours": 2.1, "longest_run": "Our DFT code, r²SCAN+D3 relaxation (28 atoms, 256 k-points, spin-polarised, 4 steps): 3.1 min on 16 vCPUs (Intel Xeon)"}, {"method": "r²SCAN+D4", "program": "our DFT code", "notes": ["In our tests, without D4, r²SCAN made most magnetic metals' net moments too large, a few by over half. A weak moment can be several times too large, and even a large one may not be real."], "values": {"magnetic order": "ferromagnetic", "net spin moment": 6.0}, "minus_measured": {"net spin moment": 0.0}, "vCPU_hours": 1.8, "longest_run": "Our DFT code, r²SCAN+D4 single point (28 atoms, 256 k-points, spin-polarised): 1.9 min on 16 vCPUs (Intel Xeon)"}, {"method": "r²SCAN+rVV10", "program": "our DFT code", "notes": ["In our tests, without rVV10, r²SCAN made most magnetic metals' net moments too large, a few by over half. A weak moment can be several times too large, and even a large one may not be real."], "values": {"magnetic order": "ferromagnetic", "net spin moment": 6.0}, "minus_measured": {"net spin moment": 0.0}, "vCPU_hours": 3.3, "longest_run": "Our DFT code, r²SCAN+rVV10 relaxation (28 atoms, 256 k-points, spin-polarised, 4 steps): 3.4 min on 16 vCPUs (Intel Xeon)"}, {"method": "SCAN", "program": "VASP 6.6.1", "values": {"magnetic order": "ferromagnetic", "net spin moment": 6.0}, "minus_measured": {"net spin moment": 0.0}}], "functionals with a Hubbard U": [{"method": "PBE+U", "program": "our DFT code", "values": {"magnetic order": "ferromagnetic", "net spin moment": 6.0}, "minus_measured": {"net spin moment": 0.0}, "vCPU_hours": 2.0, "longest_run": "Our DFT code, PBE+U single point (14 atoms, 8×8×8 k-mesh, spin-polarised): 3.3 min on 4 vCPUs (Intel Xeon)"}], "hybrid functionals": [{"method": "B3LYP", "program": "our DFT code", "values": {"magnetic order": "ferromagnetic", "net spin moment": 6.0}, "minus_measured": {"net spin moment": 0.0}, "vCPU_hours": 14, "longest_run": "Our DFT code, B3LYP single point (28 atoms, 16 k-points, spin-polarised): 5.7 min on 32 vCPUs (Intel Xeon)"}, {"method": "HSE06", "program": "our DFT code", "values": {"magnetic order": "ferromagnetic", "net spin moment": 6.0}, "minus_measured": {"net spin moment": 0.0}, "vCPU_hours": 18, "longest_run": "Our DFT code, HSE06 single point (28 atoms, 16 k-points, spin-polarised): 15 min on 32 vCPUs (Intel Xeon)"}, {"method": "HSE06+D3", "program": "our DFT code", "caution": "Some of these results are doubtful; see the notes after them.", "values": {"magnetic order": "ferromagnetic", "net spin moment": 6.0}, "minus_measured": {"net spin moment": 0.0}, "vCPU_hours": 15, "longest_run": "Our DFT code, HSE06+D3 relaxation (28 atoms, 16 k-points, spin-polarised, 5 steps): 5.3 min on 32 vCPUs (Intel Xeon)"}, {"method": "HSEsol", "program": "our DFT code", "values": {"magnetic order": "ferromagnetic", "net spin moment": 6.0}, "minus_measured": {"net spin moment": 0.0}, "vCPU_hours": 30, "longest_run": "Our DFT code, HSEsol relaxation (28 atoms, 16 k-points, spin-polarised, 5 steps): 21 min on 32 vCPUs (Intel Xeon)"}, {"method": "PBE0", "program": "our DFT code", "values": {"magnetic order": "ferromagnetic", "net spin moment": 6.0}, "minus_measured": {"net spin moment": 0.0}, "vCPU_hours": 10, "longest_run": "Our DFT code, PBE0 single point (28 atoms, 16 k-points, spin-polarised): 3.7 min on 32 vCPUs (AMD EPYC)"}, {"method": "r²SCAN0", "program": "our DFT code", "values": {"magnetic order": "ferromagnetic", "net spin moment": 6.0}, "minus_measured": {"net spin moment": 0.0}, "vCPU_hours": 12, "longest_run": "Our DFT code, r²SCAN0 single point (28 atoms, 16 k-points, spin-polarised): 4.8 min on 32 vCPUs (AMD EPYC)"}, {"method": "r²SCANh", "program": "our DFT code", "values": {"magnetic order": "ferromagnetic", "net spin moment": 6.0}, "minus_measured": {"net spin moment": 0.0}, "vCPU_hours": 12, "longest_run": "Our DFT code, r²SCANh single point (28 atoms, 16 k-points, spin-polarised): 3.6 min on 32 vCPUs (AMD EPYC)"}]}, "notes_on_the_results": {"notes_on_several_methods": [{"methods": ["PBE+D3", "revPBE+D3", "r²SCAN+D3", "HSE06+D3"], "note": "D3's coefficients change steeply with this crystal's size, which may have given it a false cell, energy, modulus or magnetic order."}]}}